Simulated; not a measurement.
{"formula": "LaAgSb2", "space_group": "P4/nmm", "property": "Sommerfeld coefficient", "units": {"Sommerfeld coefficient": "mJ/(mol K²)"}, "notes": ["A measured coefficient includes the enhancement of the electrons' mass by phonons and by spin fluctuations.", "A value from a ground state's bands leaves out spin–orbit coupling.", "The starting structure is a calculated one from the Materials Project, with 8 atoms in the primitive cell.", "A method without structure_from relaxed the crystal itself. Its time sums all of its runs on this crystal, with any search of magnetic orders. A method with structure_from starts from that ground state, whose runs its time leaves out, and so does one with relaxed_again_from, which then relaxes the crystal by its own method. Runs on elements and free atoms, which many crystals share, are mostly left out too. Machines differ, so like runs' times can differ severalfold. K-points are counted before symmetry."], "measured": [{"quantity": "Sommerfeld coefficient", "value": 1.95, "conditions": "within the charge-density-wave state, above 1 K, by relaxation calorimetry, on a single crystal", "source": "Akiba et al., arXiv:2210.07175, 2022"}], "calculated": {"the local density approximation": [{"method": "LDA's bands alone, averaged over about 0.1 eV", "program": "our DFT code", "values": {"Sommerfeld coefficient": 2.7}, "minus_measured": {"Sommerfeld coefficient": 0.75}, "vCPU_hours": 0.066, "longest_run": "Our DFT code, LDA single point with band energies (8 atoms, 256 k-points, bands at 115 k-points): 14 s on 4 vCPUs (AMD EPYC)"}], "GGAs": [{"method": "AM05's bands alone, averaged over about 0.1 eV", "program": "VASP 6.6.1", "values": {"Sommerfeld coefficient": 2.58}, "minus_measured": {"Sommerfeld coefficient": 0.63}}, {"method": "BLYP's bands alone, averaged over about 0.1 eV", "program": "our DFT code", "values": {"Sommerfeld coefficient": 2.5}, "minus_measured": {"Sommerfeld coefficient": 0.55}, "vCPU_hours": 0.18, "longest_run": "Our DFT code, BLYP single point with band energies (8 atoms, 196 k-points, bands at 63 k-points): 28 s on 4 vCPUs (Intel Xeon)"}, {"method": "PBE's bands alone, averaged over about 0.1 eV", "program": "our DFT code", "values": {"Sommerfeld coefficient": 2.28}, "minus_measured": {"Sommerfeld coefficient": 0.33}, "vCPU_hours": 0.077, "longest_run": "Our DFT code, PBE single point with band energies (8 atoms, 200 k-points, bands at 121 k-points): 13 s on 4 vCPUs (AMD EPYC)"}, {"method": "PBEsol's bands alone, averaged over about 0.1 eV", "program": "our DFT code", "values": {"Sommerfeld coefficient": 2.63}, "minus_measured": {"Sommerfeld coefficient": 0.68}, "vCPU_hours": 0.1, "longest_run": "Our DFT code, PBEsol single point with band energies (8 atoms, 256 k-points, bands at 121 k-points): 48 s on 4 vCPUs (Intel Xeon)"}, {"method": "revPBE's bands alone, averaged over about 0.1 eV", "program": "our DFT code", "values": {"Sommerfeld coefficient": 2.68}, "minus_measured": {"Sommerfeld coefficient": 0.73}, "vCPU_hours": 0.15, "longest_run": "Our DFT code, revPBE single point (8 atoms, 144 k-points, spin-polarised, light settings): 20 s on 4 vCPUs (Intel Xeon)"}, {"method": "RPBE's bands alone, averaged over about 0.1 eV", "program": "our DFT code", "values": {"Sommerfeld coefficient": 2.67}, "minus_measured": {"Sommerfeld coefficient": 0.72}, "vCPU_hours": 0.14, "longest_run": "Our DFT code, RPBE single point (8 atoms, 144 k-points, spin-polarised, light settings): 20 s on 4 vCPUs (Intel Xeon)"}], "GGAs with dispersion forces": [{"method": "BEEF-vdW's bands alone, averaged over about 0.1 eV", "program": "VASP 6.6.1", "values": {"Sommerfeld coefficient": 3.08}, "minus_measured": {"Sommerfeld coefficient": 1.13}}, {"method": "optB86b-vdW's bands alone, averaged over about 0.1 eV", "program": "VASP 6.6.1", "values": {"Sommerfeld coefficient": 2.63}, "minus_measured": {"Sommerfeld coefficient": 0.68}}, {"method": "optB88-vdW's bands alone, averaged over about 0.1 eV", "program": "VASP 6.6.1", "values": {"Sommerfeld coefficient": 2.74}, "minus_measured": {"Sommerfeld coefficient": 0.79}}, {"method": "PBE+D3's bands alone, averaged over about 0.1 eV", "program": "our DFT code", "values": {"Sommerfeld coefficient": 2.79}, "minus_measured": {"Sommerfeld coefficient": 0.84}, "vCPU_hours": 0.068, "longest_run": "Our DFT code, PBE+D3 single point with band energies (8 atoms, 256 k-points, bands at 121 k-points): 13 s on 4 vCPUs (AMD EPYC)"}, {"method": "rev-vdW-DF2's bands alone, averaged over about 0.1 eV", "program": "VASP 6.6.1", "values": {"Sommerfeld coefficient": 2.45}, "minus_measured": {"Sommerfeld coefficient": 0.5}}, {"method": "revPBE+D3's bands alone, averaged over about 0.1 eV", "program": "our DFT code", "values": {"Sommerfeld coefficient": 2.99}, "minus_measured": {"Sommerfeld coefficient": 1.04}, "vCPU_hours": 0.11, "longest_run": "Our DFT code, revPBE+D3 single point with band energies (8 atoms, 256 k-points, bands at 115 k-points): 46 s on 4 vCPUs (Intel Xeon)"}, {"method": "rVV10's bands alone, averaged over about 0.1 eV", "program": "VASP 6.6.1", "values": {"Sommerfeld coefficient": 3.07}, "minus_measured": {"Sommerfeld coefficient": 1.12}}, {"method": "vdW-DF-cx's bands alone, averaged over about 0.1 eV", "program": "VASP 6.6.1", "values": {"Sommerfeld coefficient": 2.64}, "minus_measured": {"Sommerfeld coefficient": 0.69}}, {"method": "vdW-DF2's bands alone, averaged over about 0.1 eV", "program": "VASP 6.6.1", "values": {"Sommerfeld coefficient": 3.13}, "minus_measured": {"Sommerfeld coefficient": 1.18}}, {"method": "vdW-DF3-opt2's bands alone, averaged over about 0.1 eV", "program": "VASP 6.6.1", "values": {"Sommerfeld coefficient": 2.65}, "minus_measured": {"Sommerfeld coefficient": 0.7}}], "meta-GGAs": [{"method": "LAK's bands alone, averaged over about 0.1 eV", "program": "VASP 6.6.1", "values": {"Sommerfeld coefficient": 2.01}, "minus_measured": {"Sommerfeld coefficient": 0.06}}, {"method": "MS2's bands alone, averaged over about 0.1 eV", "program": "VASP 6.6.1", "values": {"Sommerfeld coefficient": 2.27}, "minus_measured": {"Sommerfeld coefficient": 0.32}}, {"method": "revTPSS's bands alone, averaged over about 0.1 eV", "program": "VASP 6.6.1", "values": {"Sommerfeld coefficient": 2.45}, "minus_measured": {"Sommerfeld coefficient": 0.5}}, {"method": "r²SCAN's bands alone, averaged over about 0.1 eV", "program": "our DFT code", "values": {"Sommerfeld coefficient": 1.57}, "minus_measured": {"Sommerfeld coefficient": -0.38}, "vCPU_hours": 0.14, "longest_run": "Our DFT code, r²SCAN relaxation (8 atoms, 196 k-points, 5 steps): 13 s on 4 vCPUs (AMD EPYC)"}, {"method": "r²SCAN's bands alone, averaged over about 0.1 eV", "program": "VASP 6.6.1", "values": {"Sommerfeld coefficient": 1.87}, "minus_measured": {"Sommerfeld coefficient": -0.08}}, {"method": "r²SCAN+D3's bands alone, averaged over about 0.1 eV", "program": "our DFT code", "values": {"Sommerfeld coefficient": 1.58}, "minus_measured": {"Sommerfeld coefficient": -0.37}, "vCPU_hours": 0.14, "longest_run": "Our DFT code, r²SCAN+D3 relaxation (8 atoms, 196 k-points, 6 steps): 14 s on 4 vCPUs (AMD EPYC)"}, {"method": "r²SCAN+D4's bands alone, averaged over about 0.1 eV", "program": "our DFT code", "values": {"Sommerfeld coefficient": 1.56}, "minus_measured": {"Sommerfeld coefficient": -0.39}, "vCPU_hours": 0.14, "longest_run": "Our DFT code, r²SCAN+D4 relaxation (8 atoms, 196 k-points, 5 steps): 15 s on 4 vCPUs (AMD EPYC)"}, {"method": "r²SCAN+rVV10's bands alone, averaged over about 0.1 eV", "program": "our DFT code", "values": {"Sommerfeld coefficient": 1.57}, "minus_measured": {"Sommerfeld coefficient": -0.38}, "vCPU_hours": 0.24, "longest_run": "Our DFT code, r²SCAN+rVV10 single point (8 atoms, 144 k-points, spin-polarised, light settings): 16 s on 4 vCPUs (AMD EPYC)"}, {"method": "SCAN's bands alone, averaged over about 0.1 eV", "program": "VASP 6.6.1", "values": {"Sommerfeld coefficient": 1.8}, "minus_measured": {"Sommerfeld coefficient": -0.15}}]}, "without_a_value": [{"methods": ["OFR2 in VASP"], "why": "Our set-up doesn't run it."}]}